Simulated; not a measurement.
{"formula": "TaB2", "space_group": "P6/mmm", "property": "formation and cohesive energy", "units": {"formation energy": "eV per atom", "cohesive energy": "eV per atom"}, "notes": ["A measured enthalpy of formation is usually for about 298 K, and from the elements in their standard states. It includes zero-point motion and the heat that the compound and its elements take up from 0 K, which a calculated formation energy leaves out.", "The measured volume is a single paper's, mostly at room temperature, and other papers' can differ from it by 1 or 2%.", "The starting structure is a measured one from the Crystallography Open Database, with 3 atoms in the primitive cell.", "A method without structure_from relaxed the crystal itself. Its time sums all of its runs on this crystal, with any search of magnetic orders. A method with structure_from starts from that ground state, whose runs its time leaves out, and so does one with relaxed_again_from, which then relaxes the crystal by its own method. Runs on elements and free atoms, which many crystals share, are mostly left out too. Machines differ, so like runs' times can differ severalfold. K-points are counted before symmetry."], "measured": [{"quantity": "enthalpy of formation", "value": -0.652, "conditions": "at 298 K, by fluorine bomb calorimetry, taken here to be of the form with space group P6/mmm", "source": "quoted by Colinet and Tedenac, Crystals, 2015"}, {"quantity": "cohesive energy", "value": 7.26, "conditions": "as an enthalpy, which we made from the first enthalpy of formation above and the elements' measured enthalpies of atomisation at 298 K", "source": "for the elements, McBride et al., NASA Glenn Coefficients for Calculating Thermodynamic Properties of Individual Species, 2002; Cox et al., CODATA Key Values for Thermodynamics, 1989", "remark": "Vibrations, and the free atoms' spin–orbit coupling, usually put such a value below the cohesive energy that is calculated without them, most of all with light or with heavy elements."}], "calculated": {"learned potentials": [{"method": "MACE-MPA-0 (a learned potential that was trained on PBE), at its own relaxed structure and not DFT's", "program": "UPET 0.3.1; MACE 0.3.16; ASE 3.30", "values": {"formation energy": -0.673}, "minus_measured": {"formation energy": -0.021}, "vCPU_hours": 0.29, "longest_run": "The learned potentials MACE-MPA-0, PET-MAD, PET-OMat and PET-OMATPES, relaxation in each (19 atoms): 30 s on 4 vCPUs (AMD EPYC)", "time_is_shared_with": ["PET-MAD", "PET-OMATPES", "PET-OMat"]}, {"method": "PET-MAD (a learned potential that was trained on r²SCAN), at its own relaxed structure and not DFT's", "program": "UPET 0.3.1; MACE 0.3.16; ASE 3.30", "values": {"formation energy": -0.702}, "minus_measured": {"formation energy": -0.05}, "vCPU_hours": 0.29, "longest_run": "The learned potentials MACE-MPA-0, PET-MAD, PET-OMat and PET-OMATPES, relaxation in each (19 atoms): 30 s on 4 vCPUs (AMD EPYC)", "time_is_shared_with": ["PET-OMATPES", "PET-OMat", "MACE-MPA-0"]}, {"method": "PET-OMat (a learned potential that was trained on PBE), at its own relaxed structure and not DFT's", "program": "UPET 0.3.1; MACE 0.3.16; ASE 3.30", "values": {"formation energy": -0.643}, "minus_measured": {"formation energy": 0.009}, "vCPU_hours": 0.29, "longest_run": "The learned potentials MACE-MPA-0, PET-MAD, PET-OMat and PET-OMATPES, relaxation in each (19 atoms): 30 s on 4 vCPUs (AMD EPYC)", "time_is_shared_with": ["PET-MAD", "PET-OMATPES", "MACE-MPA-0"]}, {"method": "PET-OMATPES (a learned potential that was trained on r²SCAN), at its own relaxed structure and not DFT's", "program": "UPET 0.3.1; MACE 0.3.16; ASE 3.30", "values": {"formation energy": -0.677}, "minus_measured": {"formation energy": -0.025}, "vCPU_hours": 0.29, "longest_run": "The learned potentials MACE-MPA-0, PET-MAD, PET-OMat and PET-OMATPES, relaxation in each (19 atoms): 30 s on 4 vCPUs (AMD EPYC)", "time_is_shared_with": ["PET-MAD", "PET-OMat", "MACE-MPA-0"]}], "the local density approximation": [{"method": "LDA", "program": "our DFT code", "notes": ["Its PAW files were made for PBE, and in tests two programs' LDA formation energies typically differed by 0.01 eV per atom, and by 0.02 in oxides."], "values": {"formation energy": -0.719}, "minus_measured": {"formation energy": -0.067}, "volume_above_measured_percent": -1.4, "vCPU_hours": 0.023, "longest_run": "Our DFT code, LDA relaxation (3 atoms, 9,680 k-points, 5 steps): 11 s on 4 vCPUs (Intel Xeon)"}], "GGAs": [{"method": "AM05", "program": "VASP 6.6.1", "values": {"formation energy": -0.738}, "minus_measured": {"formation energy": -0.086}, "volume_above_measured_percent": 0.1}, {"method": "BLYP", "program": "our DFT code", "values": {"formation energy": -0.49}, "minus_measured": {"formation energy": 0.162}, "volume_above_measured_percent": 5.8, "vCPU_hours": 0.024, "longest_run": "Our DFT code, BLYP relaxation (3 atoms, 8,379 k-points, 5 steps): 10 s on 4 vCPUs (Intel Xeon)"}, {"method": "PBE", "program": "VASP 6.6.1", "values": {"formation energy": -0.65}, "minus_measured": {"formation energy": 0.002}, "volume_above_measured_percent": 2.7}, {"method": "PBE", "program": "our DFT code", "values": {"formation energy": -0.653}, "minus_measured": {"formation energy": -0.001}, "volume_above_measured_percent": 2.7, "vCPU_hours": 0.021, "longest_run": "Our DFT code, PBE relaxation (3 atoms, 8,820 k-points, 5 steps): 9 s on 4 vCPUs (AMD EPYC)"}, {"method": "PBEsol", "program": "our DFT code", "values": {"formation energy": -0.716}, "minus_measured": {"formation energy": -0.064}, "volume_above_measured_percent": 0.6, "vCPU_hours": 0.026, "longest_run": "Our DFT code, PBEsol relaxation (3 atoms, 9,680 k-points, 5 steps): 12 s on 4 vCPUs (Intel Xeon)"}, {"method": "PBEsol", "program": "VASP 6.6.1", "values": {"formation energy": -0.712}, "minus_measured": {"formation energy": -0.06}, "volume_above_measured_percent": 0.6}, {"method": "revPBE", "program": "our DFT code", "values": {"formation energy": -0.64}, "minus_measured": {"formation energy": 0.012}, "volume_above_measured_percent": 3.8, "vCPU_hours": 0.026, "longest_run": "Our DFT code, revPBE relaxation (3 atoms, 8,820 k-points, 5 steps): 12 s on 4 vCPUs (Intel Xeon)"}, {"method": "RPBE", "program": "our DFT code", "values": {"formation energy": -0.634}, "minus_measured": {"formation energy": 0.018}, "volume_above_measured_percent": 4.2, "vCPU_hours": 0.023, "longest_run": "Our DFT code, RPBE relaxation (3 atoms, 8,820 k-points, 5 steps): 11 s on 4 vCPUs (Intel Xeon)"}], "GGAs with dispersion forces": [{"method": "BEEF-vdW", "program": "VASP 6.6.1", "values": {"formation energy": -0.653}, "minus_measured": {"formation energy": -0.001}, "volume_above_measured_percent": 2.7}, {"method": "optB86b-vdW", "program": "VASP 6.6.1", "values": {"formation energy": -0.662}, "minus_measured": {"formation energy": -0.01}, "volume_above_measured_percent": 2.2}, {"method": "optB88-vdW", "program": "VASP 6.6.1", "values": {"formation energy": -0.599}, "minus_measured": {"formation energy": 0.053}, "volume_above_measured_percent": 3.1}, {"method": "PBE+D3", "program": "our DFT code", "values": {"formation energy": -0.724}, "minus_measured": {"formation energy": -0.072}, "volume_above_measured_percent": 0.2, "vCPU_hours": 0.022, "longest_run": "Our DFT code, PBE+D3 relaxation (3 atoms, 9,680 k-points, 5 steps): 9 s on 4 vCPUs (AMD EPYC)"}, {"method": "rev-vdW-DF2", "program": "VASP 6.6.1", "values": {"formation energy": -0.656}, "minus_measured": {"formation energy": -0.004}, "volume_above_measured_percent": 2.0}, {"method": "revPBE+D3", "program": "our DFT code", "values": {"formation energy": -0.779}, "minus_measured": {"formation energy": -0.127}, "volume_above_measured_percent": -1.1, "vCPU_hours": 0.031, "longest_run": "Our DFT code, revPBE+D3 relaxation (3 atoms, 9,680 k-points, 5 steps): 12 s on 4 vCPUs (Intel Xeon)"}, {"method": "rVV10", "program": "VASP 6.6.1", "values": {"formation energy": -0.57}, "minus_measured": {"formation energy": 0.082}, "volume_above_measured_percent": 3.8}, {"method": "vdW-DF-cx", "program": "VASP 6.6.1", "values": {"formation energy": -0.693}, "minus_measured": {"formation energy": -0.041}, "volume_above_measured_percent": 1.7}, {"method": "vdW-DF2", "program": "VASP 6.6.1", "values": {"formation energy": -0.43}, "minus_measured": {"formation energy": 0.222}, "volume_above_measured_percent": 6.9}, {"method": "vdW-DF3-opt2", "program": "VASP 6.6.1", "values": {"formation energy": -0.661}, "minus_measured": {"formation energy": -0.009}, "volume_above_measured_percent": 1.8}, {"method": "BEEF-vdW, with its ensemble's spread", "program": "VASP 6.6.1", "relaxed_again_from": "r²SCAN", "uncertainty_of_the_calculation": {"formation energy": 0.14}, "values": {"formation energy": -0.653}, "minus_measured": {"formation energy": -0.001}}], "meta-GGAs": [{"method": "LAK", "program": "VASP 6.6.1", "values": {"formation energy": -0.651}, "minus_measured": {"formation energy": 0.001}, "volume_above_measured_percent": 3.3}, {"method": "MS2", "program": "VASP 6.6.1", "values": {"formation energy": -0.608}, "minus_measured": {"formation energy": 0.044}, "volume_above_measured_percent": 0.7}, {"method": "revTPSS", "program": "VASP 6.6.1", "notes": ["In our tests this functional took one or more elements, which it isn't run on, to energies that seem too low by over 0.1 eV per atom. A compound could do the same."], "values": {"formation energy": -0.743}, "minus_measured": {"formation energy": -0.091}, "volume_above_measured_percent": 0.5}, {"method": "r²SCAN", "program": "our DFT code", "values": {"formation energy": -0.68, "cohesive energy": 7.46}, "minus_measured": {"formation energy": -0.028, "cohesive energy": 0.2}, "volume_above_measured_percent": 1.5, "vCPU_hours": 0.047, "longest_run": "Our DFT code, r²SCAN relaxation (3 atoms, 8,820 k-points, 5 steps): 12 s on 4 vCPUs (AMD EPYC)"}, {"method": "r²SCAN", "program": "VASP 6.6.1", "values": {"formation energy": -0.679, "cohesive energy": 7.42}, "minus_measured": {"formation energy": -0.027, "cohesive energy": 0.16}, "volume_above_measured_percent": 1.5}, {"method": "r²SCAN", "program": "ABINIT 10.8.3", "values": {"formation energy": -0.677}, "minus_measured": {"formation energy": -0.025}, "volume_above_measured_percent": 1.7}, {"method": "r²SCAN+D3", "program": "our DFT code", "values": {"formation energy": -0.715}, "minus_measured": {"formation energy": -0.063}, "volume_above_measured_percent": 0.3, "vCPU_hours": 0.046, "longest_run": "Our DFT code, r²SCAN+D3 relaxation (3 atoms, 9,680 k-points, 5 steps): 16 s on 4 vCPUs (Intel Xeon)"}, {"method": "r²SCAN+D4", "program": "our DFT code", "values": {"formation energy": -0.71}, "minus_measured": {"formation energy": -0.058}, "volume_above_measured_percent": 0.8, "vCPU_hours": 0.048, "longest_run": "Our DFT code, r²SCAN+D4 relaxation (3 atoms, 9,680 k-points, 5 steps): 18 s on 4 vCPUs (Intel Xeon)"}, {"method": "r²SCAN+rVV10", "program": "our DFT code", "values": {"formation energy": -0.698, "cohesive energy": 7.68}, "minus_measured": {"formation energy": -0.046, "cohesive energy": 0.42}, "volume_above_measured_percent": 1.1, "vCPU_hours": 0.073, "longest_run": "Our DFT code, r²SCAN+rVV10 relaxation (3 atoms, 9,680 k-points, 5 steps): 9 s on 16 vCPUs (Intel Xeon)"}, {"method": "r²SCAN-L", "program": "VASP 6.6.1", "notes": ["In our tests this functional took one or more elements, which it isn't run on, to energies that seem too low by over 0.1 eV per atom. A compound could do the same."], "values": {"formation energy": -0.596}, "minus_measured": {"formation energy": 0.056}, "volume_above_measured_percent": 2.4}, {"method": "SCAN", "program": "VASP 6.6.1", "values": {"formation energy": -0.605}, "minus_measured": {"formation energy": 0.047}, "volume_above_measured_percent": 0.6}, {"method": "r²SCAN+rVV10, corrected for spin–orbit coupling", "program": "our DFT code", "structure_from": "r²SCAN+rVV10", "spin_orbit_shift_from": {"formation energy": "r²SCAN+rVV10+SOC in our DFT code", "cohesive energy": "r²SCAN+rVV10+SOC in our DFT code"}, "values": {"formation energy": -0.691, "cohesive energy": 7.52}, "minus_measured": {"formation energy": -0.039, "cohesive energy": 0.26}, "vCPU_hours": 0.031, "longest_run": "Our DFT code, r²SCAN+rVV10+SOC single point with density of states (3 atoms, 6,137 k-points): 7 s on 16 vCPUs (Intel Xeon)"}, {"method": "r²SCAN, corrected for spin–orbit coupling", "program": "our DFT code", "structure_from": "r²SCAN", "spin_orbit_shift_from": {"formation energy": "r²SCAN+SOC in our DFT code", "cohesive energy": "r²SCAN+SOC in our DFT code"}, "values": {"formation energy": -0.673, "cohesive energy": 7.3}, "minus_measured": {"formation energy": -0.021, "cohesive energy": 0.04}, "vCPU_hours": 0.031, "longest_run": "Our DFT code, r²SCAN+SOC single point with density of states (3 atoms, 6,137 k-points): 7 s on 16 vCPUs (AMD EPYC)"}], "hybrid functionals": [{"method": "B3LYP", "program": "our DFT code", "values": {"formation energy": -0.556}, "minus_measured": {"formation energy": 0.096}, "volume_above_measured_percent": 3.4, "vCPU_hours": 0.79, "longest_run": "Our DFT code, B3LYP single point (3 atoms, 10×10×10 k-mesh, spin-polarised): 55 s on 16 vCPUs (Intel Xeon)"}, {"method": "HSE06", "program": "our DFT code", "values": {"formation energy": -0.722}, "minus_measured": {"formation energy": -0.07}, "volume_above_measured_percent": 1.0, "vCPU_hours": 0.52, "longest_run": "Our DFT code, HSE06 relaxation (3 atoms, 10×10×10 k-mesh, 4 steps): 35 s on 16 vCPUs (Intel Xeon)"}, {"method": "HSE06", "program": "VASP 6.6.1", "values": {"formation energy": -0.715}, "minus_measured": {"formation energy": -0.063}, "volume_above_measured_percent": 0.7}, {"method": "HSE06+D3", "program": "our DFT code", "values": {"formation energy": -0.805}, "minus_measured": {"formation energy": -0.153}, "volume_above_measured_percent": -2.2, "vCPU_hours": 0.81, "longest_run": "Our DFT code, HSE06+D3 relaxation (3 atoms, 10×10×10 k-mesh, 5 steps): 88 s on 16 vCPUs (Intel Xeon)"}, {"method": "HSEsol", "program": "our DFT code", "values": {"formation energy": -0.758}, "minus_measured": {"formation energy": -0.106}, "volume_above_measured_percent": -0.4, "vCPU_hours": 0.49, "longest_run": "Our DFT code, HSEsol relaxation (3 atoms, 10×10×10 k-mesh, 5 steps): 39 s on 16 vCPUs (Intel Xeon)"}, {"method": "PBE0", "program": "our DFT code", "values": {"formation energy": -0.721}, "minus_measured": {"formation energy": -0.069}, "volume_above_measured_percent": 0.9, "vCPU_hours": 1.1, "longest_run": "Our DFT code, PBE0 single point (3 atoms, 10×10×10 k-mesh, spin-polarised): 2.4 min on 16 vCPUs (AMD EPYC)"}, {"method": "r²SCAN0", "program": "our DFT code", "values": {"formation energy": -0.739}, "minus_measured": {"formation energy": -0.087}, "volume_above_measured_percent": 0.3, "vCPU_hours": 0.71, "longest_run": "Our DFT code, r²SCAN0 relaxation (3 atoms, 10×10×10 k-mesh, 5 steps): 63 s on 16 vCPUs (Intel Xeon)"}, {"method": "r²SCANh", "program": "our DFT code", "values": {"formation energy": -0.705}, "minus_measured": {"formation energy": -0.053}, "volume_above_measured_percent": 1.0, "vCPU_hours": 0.63, "longest_run": "Our DFT code, r²SCANh single point (3 atoms, 10×10×10 k-mesh, spin-polarised): 39 s on 16 vCPUs (Intel Xeon)"}, {"method": "HSE06, corrected for spin–orbit coupling", "program": "our DFT code", "structure_from": "HSE06", "spin_orbit_shift_from": {"formation energy": "r²SCAN+SOC in our DFT code"}, "values": {"formation energy": -0.715}, "minus_measured": {"formation energy": -0.063}, "vCPU_hours": 0.031, "longest_run": "Our DFT code, r²SCAN+SOC single point with density of states (3 atoms, 6,498 k-points): 7 s on 16 vCPUs (Intel Xeon)"}], "the RPA": [{"method": "RPA", "program": "VASP 6.6.1", "structure_from": "r²SCAN", "uncertainty_of_the_calculation": {"formation energy": 0.03, "cohesive energy": 0.1}, "notes": ["The RPA's orbitals, r²SCAN's and not PBEsol's, were chosen here partly because they matched measured energies and volumes slightly better, in tests that may have included this crystal."], "values": {"formation energy": -0.66, "cohesive energy": 7.08}, "minus_measured": {"formation energy": -0.01, "cohesive energy": -0.18}}]}, "without_a_value": [{"methods": ["OFR2 in VASP"], "why": "Our set-up doesn't run it."}, {"methods": ["AFQMC on cohesion, on r²SCAN in our DFT code"], "why": "Our set-up doesn't run it: AFQMC isn't set up for Ta, for want of an atomic dataset with which its Hartree–Fock and RPA parts are known to be sound."}, {"methods": ["diffusion Monte Carlo on cohesion, on r²SCAN in our DFT code"], "why": "Our set-up doesn't run it: As it's set up here, diffusion Monte Carlo takes only an insulator without moments, and this crystal isn't one."}]}